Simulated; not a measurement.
{"formula": "GaAs", "space_group": "F-43m", "property": "permittivity and refractive index", "units": {}, "notes": ["A static permittivity can change greatly with temperature where a phonon is soft.", "An index that is measured with visible or near-infrared light lies above its long-wavelength limit, and the more so the nearer the light is to the gap.", "The starting structure is a measured one from the Crystallography Open Database, with 2 atoms in the primitive cell.", "A method without structure_from relaxed the crystal itself. Its time sums all of its runs on this crystal, with any search of magnetic orders. A method with structure_from starts from that ground state, whose runs its time leaves out, and so does one with relaxed_again_from, which then relaxes the crystal by its own method. Runs on elements and free atoms, which many crystals share, are mostly left out too. Machines differ, so like runs' times can differ severalfold. K-points are counted before symmetry."], "caution": "Some of these results are doubtful; see the notes after them.", "measured": [{"quantity": "static permittivity", "value": 12.95, "conditions": "at room temperature, by microwave measurement, on Cr-doped, semi-insulating material", "source": "Courtney, IEEE Transactions on Microwave Theory and Techniques, 1977"}, {"quantity": "electronic permittivity", "value": 10.88, "conditions": "at 300 K", "source": "quoted by Skelton et al., arXiv:2005.00277, 2020"}, {"quantity": "refractive index", "value": 3.378, "conditions": "for light of 1,550 nm, at 293 K, by spectroscopic ellipsometry, on a single crystal", "source": "Papatryfonos et al., AIP Advances, 2021"}], "calculated": {"the local density approximation": [{"method": "LDA", "program": "dft", "structure_from": "LDA", "calculation": "the dielectric response", "qualified_as": {"refractive index": "of the electrons alone, at long wavelengths; not at the measured wavelength"}, "caution": "Some of these results are doubtful; see the notes after them.", "values": {"static permittivity": 15.8, "electronic permittivity": 14.0, "refractive index": 3.74}, "minus_measured": {"static permittivity": 2.9, "electronic permittivity": 3.1}, "vCPU_hours": 0.17, "longest_run": "LDA DFPT Γ-point phonons, permittivity and Born charges with their ground state (2 atoms, 1,024 k-points, 4,056-point non-uniform k-mesh for the field's response in a reduced basis): 2.5 min on 4 vCPUs (Intel Xeon)", "notes_on_the_results": {"notes": ["In LDA, whose gaps are usually too narrow, the least direct gap is only 0.49 eV, so the index and the figures that follow from it may be too large."]}}], "GGAs": [{"method": "PBEsol", "program": "dft", "structure_from": "PBEsol", "calculation": "the dielectric response", "qualified_as": {"refractive index": "of the electrons alone, at long wavelengths; not at the measured wavelength"}, "caution": "Some of these results are doubtful; see the notes after them.", "values": {"static permittivity": 16.2, "electronic permittivity": 14.3, "refractive index": 3.78}, "minus_measured": {"static permittivity": 3.2, "electronic permittivity": 3.4}, "vCPU_hours": 0.029, "longest_run": "PBEsol DFPT Γ-point phonons, permittivity and Born charges with their ground state (2 atoms, 9×9×9 k-mesh, 12×12×12 non-uniform k-mesh for the field's response in a reduced basis): 26 s on 4 vCPUs (Intel Xeon)", "notes_on_the_results": {"notes": ["In PBEsol, whose gaps are usually too narrow, the least direct gap is only 0.42 eV, so the index and the figures that follow from it may be too large."]}}, {"method": "PBEsol", "program": "dft", "structure_from": "r²SCAN", "calculation": "the electrons' response", "qualified_as": {"electronic permittivity": "on the structure from r²SCAN", "refractive index": "on the structure from r²SCAN, of the electrons alone, at long wavelengths; not at the measured wavelength"}, "values": {"electronic permittivity": 14.4, "refractive index": 3.8}, "minus_measured": {"electronic permittivity": 3.5}, "vCPU_hours": 0.068, "longest_run": "PBEsol DFPT permittivity and Born charges with their ground state (2 atoms, 8×8×8 k-mesh, 10×10×10 non-uniform k-mesh for the field's response in a reduced basis): 58 s on 4 vCPUs (Intel Xeon)"}], "GGAs with dispersion forces": [{"method": "PBE+D3", "program": "dft", "structure_from": "PBE+D3", "calculation": "the dielectric response", "qualified_as": {"refractive index": "of the electrons alone, at long wavelengths; not at the measured wavelength"}, "caution": "Some of these results are doubtful; see the notes after them.", "values": {"static permittivity": 16.0, "electronic permittivity": 14.0, "refractive index": 3.74}, "minus_measured": {"static permittivity": 3.1, "electronic permittivity": 3.1}, "vCPU_hours": 0.061, "longest_run": "PBE+D3 DFPT Γ-point phonons, permittivity and Born charges with their ground state (2 atoms, 9×9×9 k-mesh, 12×12×12 non-uniform k-mesh for the field's response in a reduced basis): 55 s on 4 vCPUs (Intel Xeon)", "notes_on_the_results": {"notes": ["In PBE+D3, whose gaps are usually too narrow, the least direct gap is only 0.43 eV, so the index and the figures that follow from it may be too large."]}}, {"method": "revPBE+D3", "program": "dft", "structure_from": "revPBE+D3", "calculation": "the dielectric response", "qualified_as": {"refractive index": "of the electrons alone, at long wavelengths; not at the measured wavelength"}, "caution": "Some of these results are doubtful; see the notes after them.", "values": {"static permittivity": 15.0, "electronic permittivity": 13.2, "refractive index": 3.63}, "minus_measured": {"static permittivity": 2.1, "electronic permittivity": 2.3}, "vCPU_hours": 0.17, "longest_run": "revPBE+D3 DFPT Γ-point phonons, permittivity and Born charges with their ground state (2 atoms, 1,024 k-points, 4,056-point non-uniform k-mesh for the field's response in a reduced basis): 2.5 min on 4 vCPUs (Intel Xeon)", "notes_on_the_results": {"notes": ["In revPBE+D3, whose gaps are usually too narrow, the least direct gap is only 0.62 eV, so the index and the figures that follow from it may be too large."]}}], "meta-GGAs": [{"method": "r²SCAN", "program": "dft", "structure_from": "r²SCAN", "calculation": "the dielectric response", "qualified_as": {"refractive index": "of the electrons alone, at long wavelengths; not at the measured wavelength"}, "caution": "Some of these results are doubtful; see the notes after them.", "values": {"static permittivity": 13.6, "electronic permittivity": 11.6, "refractive index": 3.41}, "minus_measured": {"static permittivity": 0.7, "electronic permittivity": 0.7}, "vCPU_hours": 0.047, "longest_run": "r²SCAN DFPT Γ-point phonons, permittivity and Born charges with their ground state (2 atoms, 8×8×8 k-mesh, 10×10×10 non-uniform k-mesh for the field's response in a reduced basis): 42 s on 4 vCPUs (Intel Xeon)", "notes_on_the_results": {"notes": ["In r²SCAN, whose gaps are usually too narrow, the least direct gap is only 0.96 eV, so the index and the figures that follow from it may be too large."]}}, {"method": "r²SCAN", "program": "dft", "structure_from": "r²SCAN+rVV10", "calculation": "the dielectric response", "qualified_as": {"refractive index": "of the electrons alone, at long wavelengths; not at the measured wavelength"}, "caution": "Some of these results are doubtful; see the notes after them.", "values": {"electronic permittivity": 11.5, "refractive index": 3.38}, "minus_measured": {"electronic permittivity": 0.6}, "vCPU_hours": 0.17, "longest_run": "r²SCAN DFPT permittivity and Born charges with their ground state (2 atoms, 8×8×8 k-mesh, 10×10×10 non-uniform k-mesh for the field's response in a reduced basis): 1.8 min on 4 vCPUs (Intel Xeon)", "time_is_shared_with": ["r²SCAN+rVV10"], "notes_on_the_results": {"notes": ["In r²SCAN, whose gaps are usually too narrow, the least direct gap is only 1.03 eV, so the index and the figures that follow from it may be too large."]}}, {"method": "r²SCAN", "program": "dft", "structure_from": "r²SCAN+D4", "calculation": "the dielectric response", "qualified_as": {"refractive index": "of the electrons alone, at long wavelengths; not at the measured wavelength"}, "caution": "Some of these results are doubtful; see the notes after them.", "values": {"electronic permittivity": 11.4, "refractive index": 3.38}, "minus_measured": {"electronic permittivity": 0.5}, "vCPU_hours": 0.036, "longest_run": "r²SCAN DFPT permittivity and Born charges with their ground state (2 atoms, 8×8×8 k-mesh, 10×10×10 non-uniform k-mesh for the field's response in a reduced basis): 26 s on 4 vCPUs (Intel Xeon)", "time_is_shared_with": ["r²SCAN+D4"], "notes_on_the_results": {"notes": ["In r²SCAN, whose gaps are usually too narrow, the least direct gap is only 1.06 eV, so the index and the figures that follow from it may be too large."]}}, {"method": "r²SCAN with independent particles and r²SCAN's gap", "program": "dft", "structure_from": "r²SCAN", "calculation": "an absorption spectrum", "qualified_as": {"refractive index": "at long wavelengths; not at the measured wavelength"}, "values": {"electronic permittivity": 11.7, "refractive index": 3.42}, "minus_measured": {"electronic permittivity": 0.8}, "vCPU_hours": 0.011, "longest_run": "r²SCAN single point with independent-particle optics (2 atoms, 9×9×9 k-mesh, 10 empty bands): 7 s on 4 vCPUs (Intel Xeon)"}, {"method": "r²SCAN+D3", "program": "dft", "structure_from": "r²SCAN+D3", "calculation": "the dielectric response", "qualified_as": {"refractive index": "of the electrons alone, at long wavelengths; not at the measured wavelength"}, "caution": "Some of these results are doubtful; see the notes after them.", "values": {"static permittivity": 13.3, "electronic permittivity": 11.4, "refractive index": 3.38}, "minus_measured": {"static permittivity": 0.4, "electronic permittivity": 0.5}, "vCPU_hours": 0.053, "longest_run": "r²SCAN+D3 DFPT Γ-point phonons, permittivity and Born charges with their ground state (2 atoms, 8×8×8 k-mesh, 10×10×10 non-uniform k-mesh for the field's response in a reduced basis): 48 s on 4 vCPUs (Intel Xeon)", "notes_on_the_results": {"notes": ["In r²SCAN+D3, whose gaps are usually too narrow, the least direct gap is only 1.08 eV, so the index and the figures that follow from it may be too large."]}}, {"method": "r²SCAN+D4", "program": "dft", "structure_from": "r²SCAN+D4", "calculation": "the dielectric response", "caution": "Some of these results are doubtful; see the notes after them.", "values": {"static permittivity": 13.3}, "minus_measured": {"static permittivity": 0.4}, "vCPU_hours": 0.036, "longest_run": "r²SCAN DFPT permittivity and Born charges with their ground state (2 atoms, 8×8×8 k-mesh, 10×10×10 non-uniform k-mesh for the field's response in a reduced basis): 26 s on 4 vCPUs (Intel Xeon)", "time_is_shared_with": ["r²SCAN"], "notes_on_the_results": {"notes": ["In r²SCAN, whose gaps are usually too narrow, the least direct gap is only 1.06 eV, so the index and the figures that follow from it may be too large."]}}, {"method": "r²SCAN+rVV10", "program": "dft", "structure_from": "r²SCAN+rVV10", "calculation": "the dielectric response", "caution": "Some of these results are doubtful; see the notes after them.", "values": {"static permittivity": 13.4}, "minus_measured": {"static permittivity": 0.5}, "vCPU_hours": 0.17, "longest_run": "r²SCAN DFPT permittivity and Born charges with their ground state (2 atoms, 8×8×8 k-mesh, 10×10×10 non-uniform k-mesh for the field's response in a reduced basis): 1.8 min on 4 vCPUs (Intel Xeon)", "time_is_shared_with": ["r²SCAN"], "notes_on_the_results": {"notes": ["In r²SCAN, whose gaps are usually too narrow, the least direct gap is only 1.03 eV, so the index and the figures that follow from it may be too large."]}}], "hybrid functionals": [{"method": "HSE06", "program": "dft", "structure_from": "HSE06", "calculation": "the dielectric response", "qualified_as": {"refractive index": "of the electrons alone, at long wavelengths; not at the measured wavelength"}, "values": {"static permittivity": 12.9, "electronic permittivity": 10.9, "refractive index": 3.31}, "minus_measured": {"static permittivity": 0.0, "electronic permittivity": 0.0}, "vCPU_hours": 0.44, "longest_run": "HSE06 DFPT Γ-point phonons with their ground state (2 atoms, 8×8×8 k-mesh): 57 s on 16 vCPUs (Intel Xeon)"}, {"method": "HSE06", "program": "dft", "structure_from": "r²SCAN", "calculation": "the electrons' response", "qualified_as": {"electronic permittivity": "on the structure from r²SCAN", "refractive index": "on the structure from r²SCAN, of the electrons alone, at long wavelengths; not at the measured wavelength"}, "values": {"electronic permittivity": 10.8, "refractive index": 3.29}, "minus_measured": {"electronic permittivity": -0.1}, "vCPU_hours": 0.19, "longest_run": "HSE06 DFPT permittivity and Born charges with their ground state (2 atoms, 6×6×6 k-mesh, 8×8×8 non-uniform k-mesh for the field's response in a reduced basis, 3×3×3 k-mesh for the exact exchange in that response): 37 s on 16 vCPUs (Intel Xeon)"}, {"method": "HSE06+D3", "program": "dft", "structure_from": "HSE06+D3", "calculation": "the dielectric response", "qualified_as": {"refractive index": "of the electrons alone, at long wavelengths; not at the measured wavelength"}, "values": {"static permittivity": 12.2, "electronic permittivity": 10.5, "refractive index": 3.24}, "minus_measured": {"static permittivity": -0.8, "electronic permittivity": -0.4}, "vCPU_hours": 0.44, "longest_run": "HSE06+D3 DFPT Γ-point phonons with their ground state (2 atoms, 8×8×8 k-mesh): 60 s on 16 vCPUs (Intel Xeon)"}, {"method": "HSEsol", "program": "dft", "structure_from": "HSEsol", "calculation": "the dielectric response", "qualified_as": {"refractive index": "of the electrons alone, at long wavelengths; not at the measured wavelength"}, "values": {"static permittivity": 12.7, "electronic permittivity": 10.8, "refractive index": 3.29}, "minus_measured": {"static permittivity": -0.2, "electronic permittivity": -0.1}, "vCPU_hours": 0.43, "longest_run": "HSEsol DFPT Γ-point phonons with their ground state (2 atoms, 8×8×8 k-mesh): 55 s on 16 vCPUs (Intel Xeon)"}, {"method": "PBE0", "program": "dft", "structure_from": "PBE0", "calculation": "the dielectric response", "qualified_as": {"refractive index": "of the electrons alone, at long wavelengths; not at the measured wavelength"}, "caution": "Some of these results are doubtful; see the notes after them.", "values": {"static permittivity": 12.6, "electronic permittivity": 10.7, "refractive index": 3.27}, "minus_measured": {"static permittivity": -0.3, "electronic permittivity": -0.2}, "vCPU_hours": 0.98, "longest_run": "PBE0 DFPT Γ-point phonons with their ground state (2 atoms, 8×8×8 k-mesh): 2.2 min on 16 vCPUs (Intel Xeon)", "notes_on_the_results": {"notes": ["The field's k-mesh was a little too coarse. So the response is corrected by two thirds of the change that r²SCAN shows from that mesh to a converged one, since HSE06's electronic permittivity changed by about that share in our tests."]}}, {"method": "r²SCAN with independent particles and HSE06's gap", "program": "dft", "structure_from": "r²SCAN", "calculation": "an absorption spectrum", "qualified_as": {"refractive index": "at long wavelengths; not at the measured wavelength"}, "values": {"electronic permittivity": 10.7, "refractive index": 3.26}, "minus_measured": {"electronic permittivity": -0.2}, "vCPU_hours": 0.13, "longest_run": "HSE06 single point with band energies (2 atoms, 7×7×7 k-mesh, bands at 1 k-point): 28 s on 16 vCPUs (Intel Xeon)"}, {"method": "r²SCAN0", "program": "dft", "structure_from": "r²SCAN0", "calculation": "the dielectric response", "qualified_as": {"refractive index": "of the electrons alone, at long wavelengths; not at the measured wavelength"}, "caution": "Some of these results are doubtful; see the notes after them.", "values": {"static permittivity": 11.8, "electronic permittivity": 9.94, "refractive index": 3.15}, "minus_measured": {"static permittivity": -1.1, "electronic permittivity": -0.94}, "vCPU_hours": 1.1, "longest_run": "r²SCAN DFPT permittivity and Born charges with their ground state (2 atoms, 8×8×8 k-mesh, 10×10×10 non-uniform k-mesh for the field's response in a reduced basis): 2.2 min on 4 vCPUs (Intel Xeon)", "notes_on_the_results": {"notes": ["The field's k-mesh was a little too coarse. So the response is corrected by two thirds of the change that r²SCAN shows from that mesh to a converged one, since HSE06's electronic permittivity changed by about that share in our tests."]}}, {"method": "r²SCANh", "program": "dft", "structure_from": "r²SCANh", "calculation": "the dielectric response", "qualified_as": {"refractive index": "of the electrons alone, at long wavelengths; not at the measured wavelength"}, "caution": "Some of these results are doubtful; see the notes after them.", "values": {"static permittivity": 12.7, "electronic permittivity": 10.8, "refractive index": 3.28}, "minus_measured": {"static permittivity": -0.2, "electronic permittivity": -0.1}, "vCPU_hours": 0.95, "longest_run": "r²SCAN DFPT permittivity and Born charges with their ground state (2 atoms, 8×8×8 k-mesh, 10×10×10 non-uniform k-mesh for the field's response in a reduced basis): 2.2 min on 4 vCPUs (Intel Xeon)", "notes_on_the_results": {"notes": ["The field's k-mesh was a little too coarse. So the response is corrected by two thirds of the change that r²SCAN shows from that mesh to a converged one, since HSE06's electronic permittivity changed by about that share in our tests."]}}], "GW and the Bethe–Salpeter equation": [{"method": "r²SCAN with independent particles and G₀W₀'s gap", "program": "dft", "structure_from": "r²SCAN", "calculation": "an absorption spectrum", "qualified_as": {"refractive index": "at long wavelengths; not at the measured wavelength"}, "notes": ["A shift to G₀W₀'s gap, with no excitons to draw the absorption back down, tends to make the index and its dispersion too low, most where the gap is wide."], "values": {"electronic permittivity": 10.4, "refractive index": 3.23}, "minus_measured": {"electronic permittivity": -0.5}, "vCPU_hours": 2.4, "longest_run": "G₀W₀@r²SCAN quasiparticle energies with their ground state (2 atoms, 8×8×8 k-mesh, 117 bands, 100 eV screening cutoff): 7.4 min on 4 vCPUs (Intel Xeon)"}]}, "without_a_value": [{"methods": ["a repeat of the dielectric response, on r²SCAN"], "why": "It ran, and gave no value of this that we count."}, {"methods": ["the dielectric response, on B3LYP"], "why": "It ran, and gave no value of this that we count. Its report says: This tool's values are printed only as calculated, and are too unsure to count as results. The response to a field didn't converge with the k-points of our usual mesh, nor with those of a finer one."}, {"methods": ["the dielectric response, on RPBE"], "why": "It ran, and gave no value of this that we count. Its report says: This tool's values are printed only as calculated, and are too unsure to count as results. In RPBE the gap is only 0.06 eV, which is under the limit that we set for relying on the response to a field."}, {"methods": ["the dielectric response, on revPBE"], "why": "It ran, and gave no value of this that we count. Its report says: This tool's values are printed only as calculated, and are too unsure to count as results. In revPBE the gap is only 0.09 eV, which is under the limit that we set for relying on the response to a field."}, {"methods": ["the dielectric response, on BLYP"], "why": "Our set-up doesn't run it: A permittivity needs an insulator, and this crystal has no gap, or almost none. That goes by its ground state in BLYP, and not by the real crystal."}, {"methods": ["the dielectric response, on PBE"], "why": "It ran, and gave no value of this that we count. Its report says: This tool's values are printed only as calculated, and are too unsure to count as results. In PBE the least direct gap is only 0.17 eV, which is under the limit that we set for relying on the response to a field."}], "notes_on_the_results": {"notes_on_several_methods": [{"methods": ["LDA", "PBEsol, on the structure from PBEsol", "PBE+D3", "revPBE+D3", "r²SCAN, on the structure from r²SCAN", "r²SCAN+D3"], "note": "The k-mesh may be coarse for the vibrations. It wasn't refined further, since a small error in their forces would change the static permittivity by under 4%."}]}}